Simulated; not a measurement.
{"formula": "MnMoO4", "space_group": "C2/m", "property": "magnetic order and moments", "units": {}, "notes": ["A real order can be non-collinear, or repeat over a longer distance than any of the few arrangements that are calculated.", "A calculated order is given here only by its sort, so an antiferromagnetic one may have another pattern than the measured one.", "The measured volume is a single paper's, mostly at room temperature, and other papers' can differ from it by 1 or 2%.", "The starting structure is a measured one from the Crystallography Open Database, with 24 atoms in the primitive cell.", "The ground states with a U are in r²SCAN+U (U = 1.7 eV on Mn and 2.7 eV on Mo) and PBE+U (U = 3.9 eV on Mn and 4.38 eV on Mo).", "Each ground state has the lowest of a few collinear magnetic orders, which needn't be the real crystal's.", "A method without structure_from relaxed the crystal itself. Its time sums all of its runs on this crystal, with any search of magnetic orders. A method with structure_from starts from that ground state, whose runs its time leaves out, and so does one with relaxed_again_from, which then relaxes the crystal by its own method. Runs on elements and free atoms, which many crystals share, are mostly left out too. Machines differ, so like runs' times can differ severalfold. K-points are counted before symmetry."], "caution": "Some of these results are doubtful; see the notes after them.", "measured": [{"quantity": "magnetic order", "value": "antiferromagnetic", "conditions": "at 5.5 K, by neutron diffraction, on a powder", "source": "doi:10.1524/zkri.1994.209.12.936"}], "calculated": {"the local density approximation": [{"method": "LDA, among collinear orders", "program": "our DFT code", "caution": "Some of these results are doubtful; see the notes after them.", "values": {"magnetic order": "antiferromagnetic"}, "volume_above_measured_percent": -15.0, "vCPU_hours": 7.0, "longest_run": "Our DFT code, LDA single point with band energies (48 atoms, 72 k-points, bands at 30 k-points, spin-polarised): 3.7 min on 16 vCPUs (Intel Xeon)", "notes_on_the_results": {"notes": ["Its relaxation moved far from the starting structure, so its bonding may differ from the real crystal's."]}}], "GGAs": [{"method": "AM05, among collinear orders", "program": "VASP 6.6.1", "caution": "Some of these results are doubtful; see the notes after them.", "values": {"magnetic order": "antiferromagnetic"}, "volume_above_measured_percent": -2.1}, {"method": "BLYP, among collinear orders", "program": "our DFT code", "values": {"magnetic order": "antiferromagnetic"}, "volume_above_measured_percent": 4.9, "vCPU_hours": 3.2, "longest_run": "Our DFT code, BLYP single point with band energies (48 atoms, 60 k-points, bands at 51 k-points, spin-polarised): 1.8 min on 16 vCPUs (Intel Xeon)"}, {"method": "PBE, among collinear orders", "program": "VASP 6.6.1", "values": {"magnetic order": "antiferromagnetic"}, "volume_above_measured_percent": 2.1}, {"method": "PBE, among collinear orders", "program": "our DFT code", "values": {"magnetic order": "antiferromagnetic"}, "volume_above_measured_percent": 1.5, "vCPU_hours": 3.5, "longest_run": "Our DFT code, PBE single point (48 atoms, 60 k-points, spin-polarised): 2.6 min on 16 vCPUs (Intel Xeon)"}, {"method": "PBEsol, among collinear orders", "program": "our DFT code", "values": {"magnetic order": "antiferromagnetic"}, "volume_above_measured_percent": -3.8, "vCPU_hours": 3.6, "longest_run": "Our DFT code, PBEsol single point with band energies (48 atoms, 60 k-points, bands at 75 k-points, spin-polarised): 2.9 min on 16 vCPUs (Intel Xeon)"}, {"method": "PBEsol, among collinear orders", "program": "VASP 6.6.1", "values": {"magnetic order": "antiferromagnetic"}, "volume_above_measured_percent": -4.2, "notes_on_the_results": {"notes": ["Its relaxed structure has space group P-1."]}}, {"method": "revPBE, among collinear orders", "program": "our DFT code", "values": {"magnetic order": "antiferromagnetic"}, "volume_above_measured_percent": 5.8, "vCPU_hours": 2.9, "longest_run": "Our DFT code, revPBE single point with band energies (48 atoms, 60 k-points, bands at 51 k-points, spin-polarised): 2.4 min on 16 vCPUs (Intel Xeon)"}, {"method": "RPBE, among collinear orders", "program": "our DFT code", "values": {"magnetic order": "antiferromagnetic"}, "volume_above_measured_percent": 7.0, "vCPU_hours": 3.2, "longest_run": "Our DFT code, RPBE single point with band energies (48 atoms, 60 k-points, bands at 51 k-points, spin-polarised): 3.4 min on 16 vCPUs (Intel Xeon)"}], "GGAs with dispersion forces": [{"method": "BEEF-vdW, among collinear orders", "program": "VASP 6.6.1", "values": {"magnetic order": "antiferromagnetic"}, "volume_above_measured_percent": 5.0}, {"method": "optB86b-vdW, among collinear orders", "program": "VASP 6.6.1", "caution": "Some of these results are doubtful; see the notes after them.", "values": {"magnetic order": "antiferromagnetic"}, "volume_above_measured_percent": -1.6}, {"method": "optB88-vdW, among collinear orders", "program": "VASP 6.6.1", "values": {"magnetic order": "antiferromagnetic"}, "volume_above_measured_percent": -0.7}, {"method": "PBE+D3, among collinear orders", "program": "our DFT code", "caution": "Some of these results are doubtful; see the notes after them.", "values": {"magnetic order": "antiferromagnetic"}, "volume_above_measured_percent": -1.6, "vCPU_hours": 4.2, "longest_run": "Our DFT code, PBE+D3 single point with band energies (48 atoms, 60 k-points, bands at 51 k-points, spin-polarised): 2.8 min on 16 vCPUs (Intel Xeon)"}, {"method": "rev-vdW-DF2, among collinear orders", "program": "VASP 6.6.1", "values": {"magnetic order": "antiferromagnetic"}, "volume_above_measured_percent": -1.3}, {"method": "revPBE+D3, among collinear orders", "program": "our DFT code", "caution": "Some of these results are doubtful; see the notes after them.", "values": {"magnetic order": "antiferromagnetic"}, "volume_above_measured_percent": -1.1, "vCPU_hours": 3.8, "longest_run": "Our DFT code, revPBE+D3 single point with band energies (48 atoms, 60 k-points, bands at 51 k-points, spin-polarised): 1.7 min on 16 vCPUs (Intel Xeon)"}, {"method": "rVV10, among collinear orders", "program": "VASP 6.6.1", "values": {"magnetic order": "antiferromagnetic"}, "volume_above_measured_percent": 0.3}, {"method": "vdW-DF-cx, among collinear orders", "program": "VASP 6.6.1", "values": {"magnetic order": "antiferromagnetic"}, "volume_above_measured_percent": -2.2}, {"method": "vdW-DF2, among collinear orders", "program": "VASP 6.6.1", "caution": "Some of these results are doubtful; see the notes after them.", "values": {"magnetic order": "antiferromagnetic"}, "volume_above_measured_percent": 5.8}, {"method": "vdW-DF3-opt2, among collinear orders", "program": "VASP 6.6.1", "values": {"magnetic order": "antiferromagnetic"}, "volume_above_measured_percent": -2.1}], "meta-GGAs": [{"method": "LAK, among collinear orders", "program": "VASP 6.6.1", "values": {"magnetic order": "antiferromagnetic"}, "volume_above_measured_percent": 1.3}, {"method": "MS2, among collinear orders", "program": "VASP 6.6.1", "values": {"magnetic order": "antiferromagnetic"}, "volume_above_measured_percent": -0.9}, {"method": "revTPSS, among collinear orders", "program": "VASP 6.6.1", "caution": "Some of these results are doubtful; see the notes after them.", "values": {"magnetic order": "antiferromagnetic"}, "volume_above_measured_percent": -0.2}, {"method": "r²SCAN+D3, among collinear orders", "program": "our DFT code", "caution": "Some of these results are doubtful; see the notes after them.", "values": {"magnetic order": "antiferromagnetic"}, "volume_above_measured_percent": -1.8, "vCPU_hours": 4.5, "longest_run": "Our DFT code, r²SCAN+D3 single point with band energies (48 atoms, 72 k-points, bands at 51 k-points, spin-polarised): 3.3 min on 16 vCPUs (AMD EPYC)"}, {"method": "r²SCAN+D4, among collinear orders", "program": "our DFT code", "values": {"magnetic order": "antiferromagnetic"}, "volume_above_measured_percent": -1.6, "vCPU_hours": 4.0, "longest_run": "Our DFT code, r²SCAN+D4 single point with band energies (48 atoms, 72 k-points, bands at 26 k-points, spin-polarised): 1.7 min on 16 vCPUs (Intel Xeon)"}, {"method": "r²SCAN+rVV10, among collinear orders", "program": "our DFT code", "values": {"magnetic order": "antiferromagnetic"}, "volume_above_measured_percent": -2.0, "vCPU_hours": 4.2, "longest_run": "Our DFT code, r²SCAN+rVV10 single point with band energies (48 atoms, 72 k-points, bands at 54 k-points, spin-polarised): 4.5 min on 16 vCPUs (Intel Xeon)"}, {"method": "r²SCAN, among collinear orders", "program": "our DFT code", "values": {"magnetic order": "antiferromagnetic"}, "volume_above_measured_percent": -0.6, "vCPU_hours": 4.0, "longest_run": "Our DFT code, r²SCAN single point with band energies (48 atoms, 72 k-points, bands at 26 k-points, spin-polarised): 3.2 min on 16 vCPUs (Intel Xeon)"}, {"method": "r²SCAN, among collinear orders", "program": "VASP 6.6.1", "qualified_as": {"magnetic order": "undecided"}, "values": {"magnetic order": "antiferromagnetic"}, "volume_above_measured_percent": -0.6}, {"method": "r²SCAN, among collinear orders", "program": "ABINIT 10.8.3", "values": {"magnetic order": "antiferromagnetic"}, "volume_above_measured_percent": -0.5}, {"method": "SCAN, among collinear orders", "program": "VASP 6.6.1", "values": {"magnetic order": "antiferromagnetic"}, "volume_above_measured_percent": -1.5}], "functionals with a Hubbard U": [{"method": "PBE+U, among collinear orders", "program": "our DFT code", "values": {"magnetic order": "antiferromagnetic"}, "volume_above_measured_percent": 6.1, "vCPU_hours": 2.8, "longest_run": "Our DFT code, PBE+U single point with band energies (48 atoms, 60 k-points, bands at 51 k-points, spin-polarised): 96 s on 16 vCPUs (AMD EPYC)"}, {"method": "r²SCAN+U, among collinear orders", "program": "our DFT code", "values": {"magnetic order": "antiferromagnetic"}, "volume_above_measured_percent": 1.1, "vCPU_hours": 1.9, "H100_GPU_hours": 0.0019, "longest_run": "Our DFT code, r²SCAN+U single point (48 atoms, 12 k-points, spin-polarised, light settings): 80 s on 4 vCPUs (AMD EPYC 7R32)"}], "hybrid functionals": [{"method": "B3LYP, among a few collinear orders from r²SCAN's search", "program": "our DFT code", "values": {"magnetic order": "antiferromagnetic"}, "volume_above_measured_percent": 3.9, "vCPU_hours": 14, "longest_run": "Our DFT code, B3LYP single point (48 atoms, 9 k-points, spin-polarised): 8.1 min on 32 vCPUs (AMD EPYC)"}, {"method": "HSE06+D3, among a few collinear orders from r²SCAN's search", "program": "our DFT code", "caution": "Some of these results are doubtful; see the notes after them.", "values": {"magnetic order": "antiferromagnetic"}, "volume_above_measured_percent": -1.5, "vCPU_hours": 13, "longest_run": "Our DFT code, HSE06+D3 relaxation (48 atoms, 9 k-points, spin-polarised, 6 steps): 4.7 min on 32 vCPUs (Intel Xeon)"}, {"method": "HSE06, among a few collinear orders from r²SCAN's search", "program": "our DFT code", "values": {"magnetic order": "antiferromagnetic"}, "volume_above_measured_percent": 1.5, "vCPU_hours": 15, "longest_run": "Our DFT code, HSE06 single point (48 atoms, 9 k-points, spin-polarised): 11 min on 32 vCPUs (AMD EPYC)"}, {"method": "HSEsol, among a few collinear orders from r²SCAN's search", "program": "our DFT code", "values": {"magnetic order": "antiferromagnetic"}, "volume_above_measured_percent": -1.8, "vCPU_hours": 36, "longest_run": "Our DFT code, HSEsol relaxation (48 atoms, 9 k-points, spin-polarised, 7 steps): 18 min on 32 vCPUs (AMD EPYC)"}, {"method": "PBE0, among a few collinear orders from r²SCAN's search", "program": "our DFT code", "values": {"magnetic order": "antiferromagnetic"}, "volume_above_measured_percent": 1.5, "vCPU_hours": 14, "longest_run": "Our DFT code, PBE0 single point (48 atoms, 9 k-points, spin-polarised): 8.1 min on 32 vCPUs (AMD EPYC)"}, {"method": "r²SCAN0, among a few collinear orders from r²SCAN's search", "program": "our DFT code", "values": {"magnetic order": "antiferromagnetic"}, "volume_above_measured_percent": -0.3, "vCPU_hours": 13, "longest_run": "Our DFT code, r²SCAN0 single point (48 atoms, 9 k-points, spin-polarised): 5.0 min on 32 vCPUs (AMD EPYC)"}, {"method": "r²SCANh, among a few collinear orders from r²SCAN's search", "program": "our DFT code", "values": {"magnetic order": "antiferromagnetic"}, "volume_above_measured_percent": -0.4, "vCPU_hours": 13, "longest_run": "Our DFT code, r²SCANh single point (48 atoms, 9 k-points, spin-polarised): 5.8 min on 32 vCPUs (AMD EPYC)"}]}, "without_a_value": [{"methods": ["r²SCAN-L in VASP"], "why": "Our set-up doesn't run it."}, {"methods": ["OFR2 in VASP"], "why": "Our set-up doesn't run it."}], "notes_on_the_results": {"notes_on_several_methods": [{"methods": ["AM05, among collinear orders", "optB86b-vdW, among collinear orders", "vdW-DF2, among collinear orders", "revTPSS, among collinear orders"], "note": "The order that is lowest in the list has no final run to set against this one, so the pattern of the opposed spins is in doubt."}, {"methods": ["PBE+D3, among collinear orders", "revPBE+D3, among collinear orders", "r²SCAN+D3, among collinear orders", "HSE06+D3, among a few collinear orders from r²SCAN's search"], "note": "D3's coefficients change steeply with this crystal's size, which may have given it a false cell, energy, modulus or magnetic order."}]}}